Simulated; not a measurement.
{"formula": "Ba2YInSe5", "space_group": "Cmc2_1", "property": "cell", "units": {"volume": "Å³ per atom", "a": "Å", "b": "Å", "c": "Å"}, "notes": ["The measured volume is a single paper's, mostly at room temperature, and other papers' can differ from it by 1 or 2%.", "A calculated cell leaves out zero-point and thermal expansion, unless its method names them.", "The starting structure is a measured one from the Crystallography Open Database, with 18 atoms in the primitive cell.", "A method without structure_from relaxed the crystal itself. Its time sums all of its runs on this crystal, with any search of magnetic orders. A method with structure_from starts from that ground state, whose runs its time leaves out, and so does one with relaxed_again_from, which then relaxes the crystal by its own method. Runs on elements and free atoms, which many crystals share, are mostly left out too. Machines differ, so like runs' times can differ severalfold. K-points are counted before symmetry."], "measured": [{"quantity": "volume", "value": 29.37, "conditions": "at 153 K", "source": "Yin et al., Inorganic Chemistry, 2012; COD 4329518"}, {"quantity": "a", "value": 4.252, "conditions": "at 153 K", "source": "Yin et al., Inorganic Chemistry, 2012; COD 4329518"}, {"quantity": "b", "value": 18.74, "conditions": "at 153 K", "source": "Yin et al., Inorganic Chemistry, 2012; COD 4329518"}, {"quantity": "c", "value": 13.271, "conditions": "at 153 K", "source": "Yin et al., Inorganic Chemistry, 2012; COD 4329518"}], "calculated": {"the local density approximation": [{"method": "LDA", "program": "our DFT code", "values": {"volume": 27.85, "a": 4.2, "b": 18.363, "c": 12.999}, "minus_measured": {"volume": -1.52, "a": -0.052, "b": -0.377, "c": -0.272}, "volume_above_measured_percent": -5.2, "vCPU_hours": 0.35, "longest_run": "Our DFT code, LDA single point (18 atoms, 20 k-points, spin-polarised): 45 s on 4 vCPUs (AMD EPYC)"}], "GGAs": [{"method": "BLYP", "program": "our DFT code", "values": {"volume": 32.99, "a": 4.377, "b": 19.651, "c": 13.81}, "minus_measured": {"volume": 3.62, "a": 0.125, "b": 0.911, "c": 0.539}, "volume_above_measured_percent": 12.3, "vCPU_hours": 0.33, "longest_run": "Our DFT code, BLYP single point (18 atoms, 20 k-points, spin-polarised): 55 s on 4 vCPUs (AMD EPYC)"}, {"method": "PBE", "program": "VASP 6.6.1", "values": {"volume": 30.81, "a": 4.303, "b": 19.117, "c": 13.482}, "minus_measured": {"volume": 1.44, "a": 0.051, "b": 0.377, "c": 0.211}, "volume_above_measured_percent": 4.9}, {"method": "PBE", "program": "our DFT code", "values": {"volume": 30.76, "a": 4.301, "b": 19.141, "c": 13.449}, "minus_measured": {"volume": 1.39, "a": 0.049, "b": 0.401, "c": 0.178}, "volume_above_measured_percent": 4.7, "vCPU_hours": 0.36, "longest_run": "Our DFT code, PBE single point (18 atoms, 20 k-points, spin-polarised): 47 s on 4 vCPUs (AMD EPYC)"}, {"method": "PBEsol", "program": "our DFT code", "values": {"volume": 28.86, "a": 4.24, "b": 18.629, "c": 13.156}, "minus_measured": {"volume": -0.51, "a": -0.012, "b": -0.111, "c": -0.115}, "volume_above_measured_percent": -1.7, "vCPU_hours": 0.33, "longest_run": "Our DFT code, PBEsol relaxation (18 atoms, 20 k-points, 8 steps): 47 s on 4 vCPUs (AMD EPYC)"}, {"method": "PBEsol", "program": "VASP 6.6.1", "values": {"volume": 28.91, "a": 4.243, "b": 18.605, "c": 13.184}, "minus_measured": {"volume": -0.46, "a": -0.009, "b": -0.135, "c": -0.087}, "volume_above_measured_percent": -1.6}, {"method": "revPBE", "program": "our DFT code", "values": {"volume": 31.95, "a": 4.336, "b": 19.445, "c": 13.639}, "minus_measured": {"volume": 2.58, "a": 0.084, "b": 0.705, "c": 0.368}, "volume_above_measured_percent": 8.8, "vCPU_hours": 0.35, "longest_run": "Our DFT code, revPBE relaxation (18 atoms, 20 k-points, 8 steps): 51 s on 4 vCPUs (AMD EPYC)"}, {"method": "RPBE", "program": "our DFT code", "values": {"volume": 32.4, "a": 4.35, "b": 19.559, "c": 13.708}, "minus_measured": {"volume": 3.03, "a": 0.098, "b": 0.819, "c": 0.437}, "volume_above_measured_percent": 10.3, "vCPU_hours": 0.3, "longest_run": "Our DFT code, RPBE single point (18 atoms, 20 k-points, spin-polarised): 51 s on 4 vCPUs (AMD EPYC)"}], "GGAs with dispersion forces": [{"method": "BEEF-vdW", "program": "VASP 6.6.1", "values": {"volume": 31.37, "a": 4.328, "b": 19.238, "c": 13.562}, "minus_measured": {"volume": 2.0, "a": 0.076, "b": 0.498, "c": 0.291}, "volume_above_measured_percent": 6.8}, {"method": "optB86b-vdW", "program": "VASP 6.6.1", "values": {"volume": 29.52, "a": 4.27, "b": 18.75, "c": 13.272}, "minus_measured": {"volume": 0.15, "a": 0.018, "b": 0.01, "c": 0.001}, "volume_above_measured_percent": 0.5}, {"method": "PBE+D3", "program": "our DFT code", "values": {"volume": 29.22, "a": 4.254, "b": 18.685, "c": 13.234}, "minus_measured": {"volume": -0.15, "a": 0.002, "b": -0.055, "c": -0.037}, "volume_above_measured_percent": -0.5, "vCPU_hours": 0.28, "longest_run": "Our DFT code, PBE+D3 single point (18 atoms, 20 k-points, spin-polarised): 53 s on 4 vCPUs (AMD EPYC)"}, {"method": "rev-vdW-DF2", "program": "VASP 6.6.1", "values": {"volume": 29.66, "a": 4.275, "b": 18.77, "c": 13.309}, "minus_measured": {"volume": 0.29, "a": 0.023, "b": 0.03, "c": 0.038}, "volume_above_measured_percent": 1.0}, {"method": "revPBE+D3", "program": "our DFT code", "values": {"volume": 28.91, "a": 4.242, "b": 18.562, "c": 13.218}, "minus_measured": {"volume": -0.46, "a": -0.01, "b": -0.178, "c": -0.053}, "volume_above_measured_percent": -1.6, "vCPU_hours": 0.28, "longest_run": "Our DFT code, revPBE+D3 single point (18 atoms, 20 k-points, spin-polarised): 55 s on 4 vCPUs (AMD EPYC)"}, {"method": "rVV10", "program": "VASP 6.6.1", "values": {"volume": 30.71, "a": 4.321, "b": 19.031, "c": 13.445}, "minus_measured": {"volume": 1.34, "a": 0.069, "b": 0.291, "c": 0.174}, "volume_above_measured_percent": 4.6}, {"method": "vdW-DF-cx", "program": "VASP 6.6.1", "values": {"volume": 29.04, "a": 4.255, "b": 18.592, "c": 13.215}, "minus_measured": {"volume": -0.33, "a": 0.003, "b": -0.148, "c": -0.056}, "volume_above_measured_percent": -1.2}, {"method": "vdW-DF2", "program": "VASP 6.6.1", "values": {"volume": 32.98, "a": 4.399, "b": 19.563, "c": 13.794}, "minus_measured": {"volume": 3.61, "a": 0.147, "b": 0.823, "c": 0.523}, "volume_above_measured_percent": 12.3}, {"method": "vdW-DF3-opt2", "program": "VASP 6.6.1", "values": {"volume": 29.4, "a": 4.266, "b": 18.719, "c": 13.253}, "minus_measured": {"volume": 0.03, "a": 0.014, "b": -0.021, "c": -0.018}, "volume_above_measured_percent": 0.1}], "meta-GGAs": [{"method": "LAK", "program": "VASP 6.6.1", "values": {"volume": 31.73, "a": 4.337, "b": 19.301, "c": 13.646}, "minus_measured": {"volume": 2.36, "a": 0.085, "b": 0.561, "c": 0.375}, "volume_above_measured_percent": 8.0}, {"method": "MS2", "program": "VASP 6.6.1", "values": {"volume": 30.04, "a": 4.278, "b": 18.924, "c": 13.357}, "minus_measured": {"volume": 0.67, "a": 0.026, "b": 0.184, "c": 0.086}, "volume_above_measured_percent": 2.3}, {"method": "revTPSS", "program": "VASP 6.6.1", "values": {"volume": 29.89, "a": 4.286, "b": 18.839, "c": 13.327}, "minus_measured": {"volume": 0.52, "a": 0.034, "b": 0.099, "c": 0.056}, "volume_above_measured_percent": 1.8}, {"method": "r²SCAN", "program": "our DFT code", "values": {"volume": 30.42, "a": 4.286, "b": 19.016, "c": 13.435}, "minus_measured": {"volume": 1.05, "a": 0.034, "b": 0.276, "c": 0.164}, "volume_above_measured_percent": 3.6, "vCPU_hours": 0.42, "longest_run": "Our DFT code, r²SCAN single point (18 atoms, 20 k-points, spin-polarised): 58 s on 4 vCPUs (AMD EPYC)"}, {"method": "r²SCAN", "program": "VASP 6.6.1", "values": {"volume": 30.43, "a": 4.288, "b": 18.995, "c": 13.45}, "minus_measured": {"volume": 1.06, "a": 0.036, "b": 0.255, "c": 0.179}, "volume_above_measured_percent": 3.6}, {"method": "r²SCAN", "program": "ABINIT 10.8.3", "values": {"volume": 30.61, "a": 4.295, "b": 19.052, "c": 13.468}, "minus_measured": {"volume": 1.24, "a": 0.043, "b": 0.312, "c": 0.197}, "volume_above_measured_percent": 4.2}, {"method": "r²SCAN+D3", "program": "our DFT code", "values": {"volume": 29.75, "a": 4.267, "b": 18.824, "c": 13.332}, "minus_measured": {"volume": 0.38, "a": 0.015, "b": 0.084, "c": 0.061}, "volume_above_measured_percent": 1.3, "vCPU_hours": 0.32, "longest_run": "Our DFT code, r²SCAN+D3 single point (18 atoms, 20 k-points, spin-polarised): 58 s on 4 vCPUs (AMD EPYC)"}, {"method": "r²SCAN+D4", "program": "our DFT code", "values": {"volume": 30.0, "a": 4.275, "b": 18.887, "c": 13.373}, "minus_measured": {"volume": 0.63, "a": 0.023, "b": 0.147, "c": 0.102}, "volume_above_measured_percent": 2.1, "vCPU_hours": 0.43, "longest_run": "Our DFT code, r²SCAN+D4 single point (18 atoms, 20 k-points, spin-polarised): 58 s on 4 vCPUs (AMD EPYC)"}, {"method": "r²SCAN+rVV10", "program": "our DFT code", "values": {"volume": 29.72, "a": 4.27, "b": 18.811, "c": 13.322}, "minus_measured": {"volume": 0.35, "a": 0.018, "b": 0.071, "c": 0.051}, "volume_above_measured_percent": 1.2, "vCPU_hours": 0.38, "longest_run": "Our DFT code, r²SCAN+rVV10 single point (18 atoms, 20 k-points, spin-polarised): 67 s on 4 vCPUs (AMD EPYC)"}, {"method": "SCAN", "program": "VASP 6.6.1", "values": {"volume": 30.24, "a": 4.28, "b": 18.962, "c": 13.414}, "minus_measured": {"volume": 0.87, "a": 0.028, "b": 0.222, "c": 0.143}, "volume_above_measured_percent": 3.0}], "hybrid functionals": [{"method": "B3LYP", "program": "our DFT code", "values": {"volume": 32.2, "a": 4.339, "b": 19.446, "c": 13.738}, "minus_measured": {"volume": 2.83, "a": 0.087, "b": 0.706, "c": 0.467}, "volume_above_measured_percent": 9.6, "vCPU_hours": 1.6, "longest_run": "Our DFT code, B3LYP relaxation (18 atoms, 10 k-points, 7 steps): 1.8 min on 16 vCPUs (Intel Xeon)"}, {"method": "HSE06", "program": "our DFT code", "values": {"volume": 30.36, "a": 4.278, "b": 19.017, "c": 13.436}, "minus_measured": {"volume": 0.99, "a": 0.026, "b": 0.277, "c": 0.165}, "volume_above_measured_percent": 3.4, "vCPU_hours": 1.0, "longest_run": "Our DFT code, r²SCAN single point (18 atoms, 80 k-points): 1.8 min on 4 vCPUs (AMD EPYC)"}, {"method": "HSE06", "program": "VASP 6.6.1", "values": {"volume": 30.25, "a": 4.272, "b": 18.994, "c": 13.422}, "minus_measured": {"volume": 0.88, "a": 0.02, "b": 0.254, "c": 0.151}, "volume_above_measured_percent": 3.0}, {"method": "HSE06+D3", "program": "our DFT code", "values": {"volume": 28.37, "a": 4.216, "b": 18.43, "c": 13.142}, "minus_measured": {"volume": -1.0, "a": -0.036, "b": -0.31, "c": -0.129}, "volume_above_measured_percent": -3.4, "vCPU_hours": 0.97, "longest_run": "Our DFT code, HSE06+D3 relaxation (18 atoms, 10 k-points, 8 steps): 73 s on 16 vCPUs (AMD EPYC)"}, {"method": "HSEsol", "program": "our DFT code", "values": {"volume": 29.12, "a": 4.237, "b": 18.693, "c": 13.235}, "minus_measured": {"volume": -0.25, "a": -0.015, "b": -0.047, "c": -0.036}, "volume_above_measured_percent": -0.9, "vCPU_hours": 3.1, "longest_run": "Our DFT code, HSEsol relaxation (18 atoms, 10 k-points, 6 steps): 7.2 min on 16 vCPUs (AMD EPYC)"}, {"method": "PBE0", "program": "our DFT code", "values": {"volume": 30.33, "a": 4.277, "b": 19.009, "c": 13.43}, "minus_measured": {"volume": 0.96, "a": 0.025, "b": 0.269, "c": 0.159}, "volume_above_measured_percent": 3.3, "vCPU_hours": 1.3, "longest_run": "Our DFT code, PBE0 relaxation (18 atoms, 10 k-points, 6 steps): 2.3 min on 16 vCPUs (Intel Xeon)"}, {"method": "r²SCAN0", "program": "our DFT code", "values": {"volume": 30.24, "a": 4.276, "b": 18.977, "c": 13.417}, "minus_measured": {"volume": 0.87, "a": 0.024, "b": 0.237, "c": 0.146}, "volume_above_measured_percent": 2.9, "vCPU_hours": 1.1, "longest_run": "Our DFT code, r²SCAN0 relaxation (18 atoms, 10 k-points, 6 steps): 87 s on 16 vCPUs (AMD EPYC)"}, {"method": "r²SCANh", "program": "our DFT code", "values": {"volume": 30.36, "a": 4.283, "b": 18.996, "c": 13.431}, "minus_measured": {"volume": 0.99, "a": 0.031, "b": 0.256, "c": 0.16}, "volume_above_measured_percent": 3.3, "vCPU_hours": 1.6, "longest_run": "Our DFT code, r²SCANh relaxation (18 atoms, 10 k-points, 6 steps): 2.0 min on 16 vCPUs (Intel Xeon)"}]}, "without_a_value": [{"methods": ["AM05 in VASP"], "why": "Our set-up doesn't run it."}, {"methods": ["optB88-vdW in VASP"], "why": "Our set-up doesn't run it."}, {"methods": ["r²SCAN-L in VASP"], "why": "Our set-up doesn't run it."}, {"methods": ["OFR2 in VASP"], "why": "Our set-up doesn't run it."}]}